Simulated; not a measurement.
{"formula": "ZrC", "space_group": "Fm-3m", "property": "heat capacity and entropy", "units": {"heat capacity": "J/(K·mol of atoms)", "standard entropy": "J/(K·mol of atoms)"}, "notes": ["A measured heat capacity is at constant pressure, and so tends to lie above one at constant volume. It also includes any share of the spins and of the conduction electrons.", "A measured entropy includes any share of the spins and of the conduction electrons, and what expansion adds, which a value at a fixed volume leaves out.", "The starting structure is a measured one from the Crystallography Open Database, with 2 atoms in the primitive cell.", "A method without structure_from relaxed the crystal itself. Its time sums all of its runs on this crystal, with any search of magnetic orders. A method with structure_from starts from that ground state, whose runs its time leaves out, and so does one with relaxed_again_from, which then relaxes the crystal by its own method. Runs on elements and free atoms, which many crystals share, are mostly left out too. Machines differ, so like runs' times can differ severalfold. K-points are counted before symmetry."], "measured": [{"quantity": "heat capacity", "value": 18.95, "conditions": "give or take 0.4, at 298 K", "source": "quoted by Ushakov et al., Materials, 2019"}, {"quantity": "standard entropy", "value": 16.65, "conditions": "at 298 K", "source": "quoted by Ushakov et al., Materials, 2019"}], "calculated": {"learned potentials": [{"method": "PET-MAD, quasi-harmonic to first order, at constant pressure, on a structure that the potential relaxed and DFT didn't, at 300 K", "program": "the learned potential PET-MAD", "relaxed_again_from": "r²SCAN", "calculation": "quasi-harmonic phonons in a learned potential", "values": {"heat capacity": 19.7}, "minus_measured": {"heat capacity": 0.8}, "vCPU_hours": 0.051, "longest_run": "The learned potential PET-MAD, relaxation, and quasi-harmonic phonons in supercells (2-atom unit cell): 34 s on 4 vCPUs (AMD EPYC)"}, {"method": "PET-OMAD, quasi-harmonic to first order, at constant pressure, on a structure that the potential relaxed and DFT didn't, at 300 K", "program": "the learned potential PET-OMAD", "relaxed_again_from": "r²SCAN", "calculation": "quasi-harmonic phonons in a learned potential", "values": {"heat capacity": 19.3}, "minus_measured": {"heat capacity": 0.4}, "vCPU_hours": 0.046, "longest_run": "The learned potential PET-OMAD, relaxation, and quasi-harmonic phonons in supercells (2-atom unit cell): 31 s on 4 vCPUs (AMD EPYC)"}, {"method": "PET-OMat, quasi-harmonic to first order, at constant pressure, on a structure that the potential relaxed and DFT didn't, at 300 K", "program": "the learned potential PET-OMat", "relaxed_again_from": "r²SCAN", "calculation": "quasi-harmonic phonons in a learned potential", "values": {"heat capacity": 19.5}, "minus_measured": {"heat capacity": 0.6}, "vCPU_hours": 0.037, "longest_run": "The learned potential PET-OMat, relaxation, and quasi-harmonic phonons in supercells (2-atom unit cell): 24 s on 4 vCPUs (AMD EPYC)"}], "GGAs": [{"method": "PBEsol, quasi-harmonic to first order, at constant pressure, with the electrons' part, if any, at 300 K, on the crystal relaxed again in that", "program": "The DFT code; the learned potential PET-OMAD; the learned potential PET-MAD; the learned potential PET-OMat", "relaxed_again_from": "r²SCAN", "calculation": "quasi-harmonic phonons", "notes": ["Learned potentials only chose its wavevectors and screened its stability."], "values": {"heat capacity": 19.0}, "minus_measured": {"heat capacity": 0.1}, "vCPU_hours": 0.29, "longest_run": "PBEsol single point (8 atoms, 300 k-points): 14 s on 4 vCPUs (Intel Xeon)"}], "meta-GGAs": [{"method": "r²SCAN, quasi-harmonic to first order, at constant pressure, with the electrons' part, if any, at 300 K", "program": "The DFT code; the learned potential PET-OMAD; the learned potential PET-MAD; the learned potential PET-OMat", "structure_from": "r²SCAN", "calculation": "quasi-harmonic phonons", "notes": ["Learned potentials only chose its wavevectors and screened its stability."], "values": {"heat capacity": 19.2}, "minus_measured": {"heat capacity": 0.2}, "vCPU_hours": 0.46, "longest_run": "r²SCAN single point (8 atoms, 300 k-points): 36 s on 4 vCPUs (Intel Xeon)"}]}}